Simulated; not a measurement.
{"formula": "CdTe", "space_group": "F-43m", "property": "optical phonons", "units": {"highest phonon at Γ without LO–TO splitting": "cm⁻¹"}, "notes": ["A measured frequency includes anharmonicity, which a harmonic one leaves out, and a mode that the measurement doesn't see can lie higher.", "The starting structure is a measured one from the Crystallography Open Database, with 2 atoms in the primitive cell.", "A method without structure_from relaxed the crystal itself. Its time sums all of its runs on this crystal, with any search of magnetic orders. A method with structure_from starts from that ground state, whose runs its time leaves out, and so does one with relaxed_again_from, which then relaxes the crystal by its own method. Runs on elements and free atoms, which many crystals share, are mostly left out too. Machines differ, so like runs' times can differ severalfold. K-points are counted before symmetry."], "measured": [{"quantity": "highest zone-centre phonon that isn't an LO mode", "value": 141, "conditions": "at room temperature, by Raman scattering, on a film", "source": "Kosyak et al., Journal of Alloys and Compounds, 2016"}], "calculated": {"learned potentials": [{"method": "PET-MAD, harmonic, on a structure that the potential relaxed and DFT didn't", "program": "the learned potential PET-MAD", "relaxed_again_from": "r²SCAN+rVV10", "calculation": "harmonic phonons in a learned potential", "values": {"highest phonon at Γ without LO–TO splitting": 132}, "minus_measured": {"highest phonon at Γ without LO–TO splitting": -9}, "vCPU_hours": 0.022, "longest_run": "phonopy, phonon spectrum and thermal properties from given force constants (2 atoms): 1 s on 4 vCPUs (Intel Xeon)"}, {"method": "PET-OMAD, harmonic, on a structure that the potential relaxed and DFT didn't", "program": "the learned potential PET-OMAD", "relaxed_again_from": "r²SCAN+rVV10", "calculation": "harmonic phonons in a learned potential", "values": {"highest phonon at Γ without LO–TO splitting": 143}, "minus_measured": {"highest phonon at Γ without LO–TO splitting": 2}, "vCPU_hours": 0.019, "longest_run": "phonopy, phonon spectrum and thermal properties from given force constants (2 atoms): 2 s on 4 vCPUs (Intel Xeon)"}, {"method": "PET-OMat, harmonic, on a structure that the potential relaxed and DFT didn't", "program": "the learned potential PET-OMat", "relaxed_again_from": "r²SCAN+rVV10", "calculation": "harmonic phonons in a learned potential", "values": {"highest phonon at Γ without LO–TO splitting": 130}, "minus_measured": {"highest phonon at Γ without LO–TO splitting": -11}, "vCPU_hours": 0.017, "longest_run": "phonopy, phonon spectrum and thermal properties from given force constants (2 atoms): 1 s on 4 vCPUs (Intel Xeon)"}], "the local density approximation": [{"method": "LDA", "program": "our DFT code", "structure_from": "LDA", "calculation": "lattice dynamics at Γ", "values": {"highest phonon at Γ without LO–TO splitting": 148}, "minus_measured": {"highest phonon at Γ without LO–TO splitting": 7}, "vCPU_hours": 0.0089, "longest_run": "Our DFT code, LDA DFPT Γ-point phonons with their ground state (2 atoms, 8×8×8 k-mesh): 8 s on 4 vCPUs (Intel Xeon)"}], "GGAs": [{"method": "AM05", "program": "VASP 6.6.1", "structure_from": "AM05", "calculation": "lattice dynamics at Γ", "values": {"highest phonon at Γ without LO–TO splitting": 137}, "minus_measured": {"highest phonon at Γ without LO–TO splitting": -4}}, {"method": "BLYP", "program": "our DFT code", "structure_from": "BLYP", "calculation": "lattice dynamics at Γ", "values": {"highest phonon at Γ without LO–TO splitting": 118}, "minus_measured": {"highest phonon at Γ without LO–TO splitting": -23}, "vCPU_hours": 0.0078, "longest_run": "Our DFT code, BLYP DFPT Γ-point phonons with their ground state (2 atoms, 8×8×8 k-mesh): 7 s on 4 vCPUs (Intel Xeon)"}, {"method": "PBE", "program": "our DFT code", "structure_from": "PBE", "calculation": "lattice dynamics at Γ", "values": {"highest phonon at Γ without LO–TO splitting": 130}, "minus_measured": {"highest phonon at Γ without LO–TO splitting": -11}, "vCPU_hours": 0.022, "longest_run": "Our DFT code, PBE DFPT Γ-point phonons with their ground state (2 atoms, 8×8×8 k-mesh): 20 s on 4 vCPUs (Intel Xeon)"}, {"method": "PBEsol", "program": "our DFT code", "structure_from": "PBEsol", "calculation": "lattice dynamics at Γ", "values": {"highest phonon at Γ without LO–TO splitting": 141}, "minus_measured": {"highest phonon at Γ without LO–TO splitting": 0}, "vCPU_hours": 0.01, "longest_run": "Our DFT code, PBEsol DFPT Γ-point phonons with their ground state (2 atoms, 8×8×8 k-mesh): 9 s on 4 vCPUs (Intel Xeon)"}, {"method": "revPBE", "program": "our DFT code", "structure_from": "revPBE", "calculation": "lattice dynamics at Γ", "values": {"highest phonon at Γ without LO–TO splitting": 123}, "minus_measured": {"highest phonon at Γ without LO–TO splitting": -18}, "vCPU_hours": 0.0089, "longest_run": "Our DFT code, revPBE DFPT Γ-point phonons with their ground state (2 atoms, 8×8×8 k-mesh): 8 s on 4 vCPUs (Intel Xeon)"}, {"method": "RPBE", "program": "our DFT code", "structure_from": "RPBE", "calculation": "lattice dynamics at Γ", "values": {"highest phonon at Γ without LO–TO splitting": 121}, "minus_measured": {"highest phonon at Γ without LO–TO splitting": -20}, "vCPU_hours": 0.0089, "longest_run": "Our DFT code, RPBE DFPT Γ-point phonons with their ground state (2 atoms, 8×8×8 k-mesh): 8 s on 4 vCPUs (Intel Xeon)"}], "GGAs with dispersion forces": [{"method": "BEEF-vdW", "program": "VASP 6.6.1", "structure_from": "BEEF-vdW", "calculation": "lattice dynamics at Γ", "values": {"highest phonon at Γ without LO–TO splitting": 127}, "minus_measured": {"highest phonon at Γ without LO–TO splitting": -14}}, {"method": "optB86b-vdW", "program": "VASP 6.6.1", "structure_from": "optB86b-vdW", "calculation": "lattice dynamics at Γ", "values": {"highest phonon at Γ without LO–TO splitting": 137}, "minus_measured": {"highest phonon at Γ without LO–TO splitting": -4}}, {"method": "optB88-vdW", "program": "VASP 6.6.1", "structure_from": "optB88-vdW", "calculation": "lattice dynamics at Γ", "values": {"highest phonon at Γ without LO–TO splitting": 135}, "minus_measured": {"highest phonon at Γ without LO–TO splitting": -6}}, {"method": "PBE+D3", "program": "our DFT code", "structure_from": "PBE+D3", "calculation": "lattice dynamics at Γ", "values": {"highest phonon at Γ without LO–TO splitting": 141}, "minus_measured": {"highest phonon at Γ without LO–TO splitting": 0}, "vCPU_hours": 0.0089, "longest_run": "Our DFT code, PBE+D3 DFPT Γ-point phonons with their ground state (2 atoms, 8×8×8 k-mesh): 8 s on 4 vCPUs (AMD EPYC)"}, {"method": "rev-vdW-DF2", "program": "VASP 6.6.1", "structure_from": "rev-vdW-DF2", "calculation": "lattice dynamics at Γ", "values": {"highest phonon at Γ without LO–TO splitting": 136}, "minus_measured": {"highest phonon at Γ without LO–TO splitting": -5}}, {"method": "revPBE+D3", "program": "our DFT code", "structure_from": "revPBE+D3", "calculation": "lattice dynamics at Γ", "values": {"highest phonon at Γ without LO–TO splitting": 145}, "minus_measured": {"highest phonon at Γ without LO–TO splitting": 4}, "vCPU_hours": 0.0067, "longest_run": "Our DFT code, revPBE+D3 DFPT Γ-point phonons with their ground state (2 atoms, 7×7×7 k-mesh): 6 s on 4 vCPUs (Intel Xeon)"}, {"method": "rVV10", "program": "VASP 6.6.1", "structure_from": "rVV10", "calculation": "lattice dynamics at Γ", "values": {"highest phonon at Γ without LO–TO splitting": 133}, "minus_measured": {"highest phonon at Γ without LO–TO splitting": -8}}, {"method": "vdW-DF-cx", "program": "VASP 6.6.1", "structure_from": "vdW-DF-cx", "calculation": "lattice dynamics at Γ", "values": {"highest phonon at Γ without LO–TO splitting": 140}, "minus_measured": {"highest phonon at Γ without LO–TO splitting": -1}}, {"method": "vdW-DF2", "program": "VASP 6.6.1", "structure_from": "vdW-DF2", "calculation": "lattice dynamics at Γ", "values": {"highest phonon at Γ without LO–TO splitting": 119}, "minus_measured": {"highest phonon at Γ without LO–TO splitting": -22}}, {"method": "vdW-DF3-opt2", "program": "VASP 6.6.1", "structure_from": "vdW-DF3-opt2", "calculation": "lattice dynamics at Γ", "values": {"highest phonon at Γ without LO–TO splitting": 138}, "minus_measured": {"highest phonon at Γ without LO–TO splitting": -3}}], "meta-GGAs": [{"method": "LAK", "program": "VASP 6.6.1", "structure_from": "LAK", "calculation": "lattice dynamics at Γ", "values": {"highest phonon at Γ without LO–TO splitting": 130}, "minus_measured": {"highest phonon at Γ without LO–TO splitting": -11}}, {"method": "MS2", "program": "VASP 6.6.1", "structure_from": "MS2", "calculation": "lattice dynamics at Γ", "values": {"highest phonon at Γ without LO–TO splitting": 137}, "minus_measured": {"highest phonon at Γ without LO–TO splitting": -4}}, {"method": "OFR2", "program": "VASP 6.6.1", "structure_from": "OFR2", "calculation": "lattice dynamics at Γ", "values": {"highest phonon at Γ without LO–TO splitting": 140}, "minus_measured": {"highest phonon at Γ without LO–TO splitting": -1}}, {"method": "revTPSS", "program": "VASP 6.6.1", "structure_from": "revTPSS", "calculation": "lattice dynamics at Γ", "values": {"highest phonon at Γ without LO–TO splitting": 132}, "minus_measured": {"highest phonon at Γ without LO–TO splitting": -9}}, {"method": "r²SCAN", "program": "our DFT code", "structure_from": "r²SCAN", "calculation": "lattice dynamics at Γ", "values": {"highest phonon at Γ without LO–TO splitting": 136}, "minus_measured": {"highest phonon at Γ without LO–TO splitting": -5}, "vCPU_hours": 0.028, "longest_run": "Our DFT code, r²SCAN DFPT Γ-point phonons with their ground state (2 atoms, 7×7×7 k-mesh): 25 s on 4 vCPUs (Intel Xeon)"}, {"method": "r²SCAN+D3", "program": "our DFT code", "structure_from": "r²SCAN+D3", "calculation": "lattice dynamics at Γ", "values": {"highest phonon at Γ without LO–TO splitting": 140}, "minus_measured": {"highest phonon at Γ without LO–TO splitting": -1}, "vCPU_hours": 0.02, "longest_run": "Our DFT code, r²SCAN+D3 DFPT Γ-point phonons with their ground state (2 atoms, 7×7×7 k-mesh): 18 s on 4 vCPUs (Intel Xeon)"}, {"method": "r²SCAN+D4", "program": "our DFT code", "structure_from": "r²SCAN+D4", "calculation": "lattice dynamics at Γ", "values": {"highest phonon at Γ without LO–TO splitting": 139}, "minus_measured": {"highest phonon at Γ without LO–TO splitting": -2}, "vCPU_hours": 0.0078, "longest_run": "Our DFT code, r²SCAN+D4 finite-difference Γ-point phonons with their ground state (2 atoms, 7×7×7 k-mesh): 7 s on 4 vCPUs (Intel Xeon)"}, {"method": "r²SCAN+rVV10", "program": "our DFT code", "structure_from": "r²SCAN+rVV10", "calculation": "lattice dynamics at Γ", "values": {"highest phonon at Γ without LO–TO splitting": 140}, "minus_measured": {"highest phonon at Γ without LO–TO splitting": -1}, "vCPU_hours": 0.027, "longest_run": "Our DFT code, r²SCAN+rVV10 finite-difference Γ-point phonons with their ground state (2 atoms, 7×7×7 k-mesh): 24 s on 4 vCPUs (Intel Xeon)"}, {"method": "SCAN", "program": "VASP 6.6.1", "structure_from": "SCAN", "calculation": "lattice dynamics at Γ", "values": {"highest phonon at Γ without LO–TO splitting": 136}, "minus_measured": {"highest phonon at Γ without LO–TO splitting": -5}}], "hybrid functionals": [{"method": "B3LYP", "program": "our DFT code", "structure_from": "B3LYP", "calculation": "lattice dynamics at Γ", "values": {"highest phonon at Γ without LO–TO splitting": 126}, "minus_measured": {"highest phonon at Γ without LO–TO splitting": -15}, "vCPU_hours": 1.0, "longest_run": "Our DFT code, B3LYP DFPT Γ-point phonons with their ground state (2 atoms, 7×7×7 k-mesh): 3.9 min on 16 vCPUs (Intel Xeon)"}, {"method": "HSE06", "program": "our DFT code", "structure_from": "HSE06", "calculation": "lattice dynamics at Γ", "values": {"highest phonon at Γ without LO–TO splitting": 135}, "minus_measured": {"highest phonon at Γ without LO–TO splitting": -6}, "vCPU_hours": 0.87, "longest_run": "Our DFT code, HSE06 DFPT Γ-point phonons with their ground state (2 atoms, 7×7×7 k-mesh): 3.2 min on 16 vCPUs (Intel Xeon)"}, {"method": "HSE06+D3", "program": "our DFT code", "structure_from": "HSE06+D3", "calculation": "lattice dynamics at Γ", "values": {"highest phonon at Γ without LO–TO splitting": 150}, "minus_measured": {"highest phonon at Γ without LO–TO splitting": 9}, "vCPU_hours": 0.24, "longest_run": "Our DFT code, HSE06+D3 DFPT Γ-point phonons with their ground state (2 atoms, 7×7×7 k-mesh): 54 s on 16 vCPUs (Intel Xeon)"}, {"method": "HSEsol", "program": "our DFT code", "structure_from": "HSEsol", "calculation": "lattice dynamics at Γ", "values": {"highest phonon at Γ without LO–TO splitting": 144}, "minus_measured": {"highest phonon at Γ without LO–TO splitting": 3}, "vCPU_hours": 1.1, "longest_run": "Our DFT code, HSEsol DFPT Γ-point phonons with their ground state (2 atoms, 7×7×7 k-mesh): 4.0 min on 16 vCPUs (Intel Xeon)"}, {"method": "PBE0", "program": "our DFT code", "structure_from": "PBE0", "calculation": "lattice dynamics at Γ", "values": {"highest phonon at Γ without LO–TO splitting": 136}, "minus_measured": {"highest phonon at Γ without LO–TO splitting": -5}, "vCPU_hours": 1.2, "longest_run": "Our DFT code, PBE0 DFPT Γ-point phonons with their ground state (2 atoms, 7×7×7 k-mesh): 4.7 min on 16 vCPUs (Intel Xeon)"}, {"method": "r²SCAN0", "program": "our DFT code", "structure_from": "r²SCAN0", "calculation": "lattice dynamics at Γ", "values": {"highest phonon at Γ without LO–TO splitting": 138}, "minus_measured": {"highest phonon at Γ without LO–TO splitting": -3}, "vCPU_hours": 1.3, "longest_run": "Our DFT code, r²SCAN0 DFPT Γ-point phonons with their ground state (2 atoms, 7×7×7 k-mesh): 4.9 min on 16 vCPUs (Intel Xeon)"}, {"method": "r²SCANh", "program": "our DFT code", "structure_from": "r²SCANh", "calculation": "lattice dynamics at Γ", "values": {"highest phonon at Γ without LO–TO splitting": 137}, "minus_measured": {"highest phonon at Γ without LO–TO splitting": -4}, "vCPU_hours": 0.4, "longest_run": "Our DFT code, r²SCANh DFPT Γ-point phonons with their ground state (2 atoms, 7×7×7 k-mesh): 90 s on 16 vCPUs (Intel Xeon)"}]}, "without_a_value": [{"methods": ["lattice dynamics at Γ, on r²SCAN-L in VASP"], "why": "It gave no result. The electrons did not reach self-consistency in VASP."}]}